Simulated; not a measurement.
{"formula": "Rb3Nb2AsSe11", "space_group": "Cc", "property": "cell", "units": {"volume": "Å³ per atom", "a": "Å", "b": "Å", "c": "Å", "β": "degrees"}, "notes": ["The measured volume is a single paper's, mostly at room temperature, and other papers' can differ from it by 1 or 2%.", "A calculated cell leaves out zero-point and thermal expansion, unless its method names them.", "The starting structure is a measured one from the Crystallography Open Database, with 34 atoms in the primitive cell.", "The measured cell has been carried to the calculated one's setting, which needn't be its paper's.", "A method without structure_from relaxed the crystal itself. Its time sums all of its runs on this crystal, with any search of magnetic orders. A method with structure_from starts from that ground state, whose runs its time leaves out, and so does one with relaxed_again_from, which then relaxes the crystal by its own method. Runs on elements and free atoms, which many crystals share, are mostly left out too. Machines differ, so like runs' times can differ severalfold. K-points are counted before symmetry."], "measured": [{"quantity": "volume", "value": 29.12, "conditions": "at an unlisted temperature", "source": "Do and Kanatzidis, Journal of Alloys and Compounds 381, 41, 2004; COD 1536471"}, {"quantity": "a", "value": 15.111, "conditions": "at an unlisted temperature", "source": "Do and Kanatzidis, Journal of Alloys and Compounds 381, 41, 2004; COD 1536471"}, {"quantity": "b", "value": 13.242, "conditions": "at an unlisted temperature", "source": "Do and Kanatzidis, Journal of Alloys and Compounds 381, 41, 2004; COD 1536471"}, {"quantity": "c", "value": 10.041, "conditions": "at an unlisted temperature", "source": "Do and Kanatzidis, Journal of Alloys and Compounds 381, 41, 2004; COD 1536471"}, {"quantity": "β", "value": 99.77, "conditions": "at an unlisted temperature", "source": "Do and Kanatzidis, Journal of Alloys and Compounds 381, 41, 2004; COD 1536471"}], "calculated": {"the local density approximation": [{"method": "LDA", "program": "our DFT code", "values": {"volume": 26.82, "a": 14.704, "b": 12.927, "c": 9.727, "β": 99.5}, "minus_measured": {"volume": -2.3, "a": -0.407, "b": -0.315, "c": -0.314, "β": -0.27}, "volume_above_measured_percent": -7.9, "vCPU_hours": 0.95, "longest_run": "Our DFT code, LDA relaxation (34 atoms, 12 k-points, 10 steps): 49 s on 16 vCPUs (Intel Xeon)"}], "GGAs": [{"method": "AM05", "program": "VASP 6.6.1", "values": {"volume": 30.59, "a": 15.11, "b": 13.801, "c": 10.055, "β": 97.18}, "minus_measured": {"volume": 1.47, "a": -0.001, "b": 0.559, "c": 0.014, "β": -2.59}, "volume_above_measured_percent": 5.1}, {"method": "BLYP", "program": "our DFT code", "caution": "Some of these results are doubtful; see the notes after them.", "values": {"volume": 35.89, "a": 16.046, "b": 14.471, "c": 10.61, "β": 97.91}, "minus_measured": {"volume": 6.77, "a": 0.935, "b": 1.229, "c": 0.569, "β": -1.86}, "volume_above_measured_percent": 23.2, "vCPU_hours": 1.5, "longest_run": "Our DFT code, BLYP relaxation (34 atoms, 12 k-points, 12 steps): 84 s on 16 vCPUs (AMD EPYC)", "notes_on_the_results": {"notes": ["Its relaxation moved far from the starting structure, so its bonding may differ from the real crystal's."]}}, {"method": "PBE", "program": "VASP 6.6.1", "values": {"volume": 31.91, "a": 15.392, "b": 13.943, "c": 10.207, "β": 97.82}, "minus_measured": {"volume": 2.79, "a": 0.281, "b": 0.701, "c": 0.166, "β": -1.95}, "volume_above_measured_percent": 9.6}, {"method": "PBE", "program": "our DFT code", "values": {"volume": 31.91, "a": 15.416, "b": 13.921, "c": 10.214, "β": 98.19}, "minus_measured": {"volume": 2.79, "a": 0.305, "b": 0.679, "c": 0.173, "β": -1.58}, "volume_above_measured_percent": 9.6, "vCPU_hours": 1.3, "longest_run": "Our DFT code, PBE single point with band energies (34 atoms, 12 k-points, bands at 35 k-points): 90 s on 16 vCPUs (Intel Xeon)"}, {"method": "PBEsol", "program": "our DFT code", "values": {"volume": 28.72, "a": 14.943, "b": 13.362, "c": 9.892, "β": 98.65}, "minus_measured": {"volume": -0.4, "a": -0.168, "b": 0.12, "c": -0.149, "β": -1.12}, "volume_above_measured_percent": -1.4, "vCPU_hours": 1.4, "longest_run": "Our DFT code, PBEsol single point with band energies (34 atoms, 12 k-points, bands at 47 k-points): 84 s on 16 vCPUs (Intel Xeon)"}, {"method": "PBEsol", "program": "VASP 6.6.1", "values": {"volume": 28.83, "a": 14.914, "b": 13.423, "c": 9.894, "β": 98.28}, "minus_measured": {"volume": -0.29, "a": -0.197, "b": 0.181, "c": -0.147, "β": -1.49}, "volume_above_measured_percent": -1.0}, {"method": "revPBE", "program": "our DFT code", "values": {"volume": 35.46, "a": 15.834, "b": 14.478, "c": 10.596, "β": 96.88}, "minus_measured": {"volume": 6.34, "a": 0.723, "b": 1.236, "c": 0.555, "β": -2.89}, "volume_above_measured_percent": 21.8, "vCPU_hours": 1.8, "longest_run": "Our DFT code, revPBE single point with band energies (34 atoms, 12 k-points, bands at 35 k-points): 96 s on 16 vCPUs (Intel Xeon)"}, {"method": "RPBE", "program": "our DFT code", "values": {"volume": 36.21, "a": 15.931, "b": 14.572, "c": 10.681, "β": 96.8}, "minus_measured": {"volume": 7.09, "a": 0.82, "b": 1.33, "c": 0.64, "β": -2.97}, "volume_above_measured_percent": 24.3, "vCPU_hours": 1.5, "longest_run": "Our DFT code, RPBE single point with band energies (34 atoms, 12 k-points, bands at 29 k-points): 98 s on 16 vCPUs (Intel Xeon)"}], "GGAs with dispersion forces": [{"method": "BEEF-vdW", "program": "VASP 6.6.1", "values": {"volume": 32.33, "a": 15.524, "b": 13.868, "c": 10.326, "β": 98.49}, "minus_measured": {"volume": 3.21, "a": 0.413, "b": 0.626, "c": 0.285, "β": -1.28}, "volume_above_measured_percent": 11.0}, {"method": "optB86b-vdW", "program": "VASP 6.6.1", "values": {"volume": 28.89, "a": 15.037, "b": 13.241, "c": 9.998, "β": 99.32}, "minus_measured": {"volume": -0.23, "a": -0.074, "b": -0.001, "c": -0.043, "β": -0.45}, "volume_above_measured_percent": -0.8}, {"method": "optB88-vdW", "program": "VASP 6.6.1", "values": {"volume": 29.41, "a": 15.158, "b": 13.309, "c": 10.055, "β": 99.62}, "minus_measured": {"volume": 0.29, "a": 0.047, "b": 0.067, "c": 0.014, "β": -0.15}, "volume_above_measured_percent": 1.0}, {"method": "PBE+D3", "program": "our DFT code", "values": {"volume": 28.45, "a": 14.986, "b": 13.174, "c": 9.929, "β": 99.31}, "minus_measured": {"volume": -0.67, "a": -0.125, "b": -0.068, "c": -0.112, "β": -0.46}, "volume_above_measured_percent": -2.3, "vCPU_hours": 0.88, "longest_run": "Our DFT code, PBE+D3 single point with band energies (34 atoms, 12 k-points, bands at 59 k-points): 47 s on 16 vCPUs (AMD EPYC)"}, {"method": "rev-vdW-DF2", "program": "VASP 6.6.1", "values": {"volume": 28.99, "a": 15.054, "b": 13.266, "c": 10.003, "β": 99.33}, "minus_measured": {"volume": -0.13, "a": -0.057, "b": 0.024, "c": -0.038, "β": -0.44}, "volume_above_measured_percent": -0.4}, {"method": "revPBE+D3", "program": "our DFT code", "values": {"volume": 27.89, "a": 14.905, "b": 13.031, "c": 9.896, "β": 99.36}, "minus_measured": {"volume": -1.23, "a": -0.206, "b": -0.211, "c": -0.145, "β": -0.41}, "volume_above_measured_percent": -4.2, "vCPU_hours": 1.0, "longest_run": "Our DFT code, revPBE+D3 single point with band energies (34 atoms, 12 k-points, bands at 59 k-points): 74 s on 16 vCPUs (Intel Xeon)"}, {"method": "rVV10", "program": "VASP 6.6.1", "values": {"volume": 29.77, "a": 15.275, "b": 13.332, "c": 10.097, "β": 100.04}, "minus_measured": {"volume": 0.65, "a": 0.164, "b": 0.09, "c": 0.056, "β": 0.27}, "volume_above_measured_percent": 2.2}, {"method": "vdW-DF-cx", "program": "VASP 6.6.1", "values": {"volume": 28.59, "a": 14.953, "b": 13.231, "c": 9.948, "β": 98.98}, "minus_measured": {"volume": -0.53, "a": -0.158, "b": -0.011, "c": -0.093, "β": -0.79}, "volume_above_measured_percent": -1.8}, {"method": "vdW-DF2", "program": "VASP 6.6.1", "values": {"volume": 32.78, "a": 15.791, "b": 13.773, "c": 10.412, "β": 100.16}, "minus_measured": {"volume": 3.66, "a": 0.68, "b": 0.531, "c": 0.371, "β": 0.39}, "volume_above_measured_percent": 12.6}, {"method": "vdW-DF3-opt2", "program": "VASP 6.6.1", "values": {"volume": 28.59, "a": 15, "b": 13.185, "c": 9.965, "β": 99.43}, "minus_measured": {"volume": -0.53, "a": -0.111, "b": -0.057, "c": -0.076, "β": -0.34}, "volume_above_measured_percent": -1.8}], "meta-GGAs": [{"method": "LAK", "program": "VASP 6.6.1", "values": {"volume": 31.19, "a": 15.461, "b": 13.585, "c": 10.262, "β": 100.25}, "minus_measured": {"volume": 2.07, "a": 0.35, "b": 0.343, "c": 0.221, "β": 0.48}, "volume_above_measured_percent": 7.1}, {"method": "MS2", "program": "VASP 6.6.1", "values": {"volume": 30.16, "a": 15.133, "b": 13.594, "c": 10.086, "β": 98.78}, "minus_measured": {"volume": 1.04, "a": 0.022, "b": 0.352, "c": 0.045, "β": -0.99}, "volume_above_measured_percent": 3.6}, {"method": "revTPSS", "program": "VASP 6.6.1", "values": {"volume": 30.43, "a": 15.14, "b": 13.666, "c": 10.106, "β": 98.24}, "minus_measured": {"volume": 1.31, "a": 0.029, "b": 0.424, "c": 0.065, "β": -1.53}, "volume_above_measured_percent": 4.5}, {"method": "r²SCAN", "program": "our DFT code", "values": {"volume": 30.54, "a": 15.273, "b": 13.556, "c": 10.165, "β": 99.38}, "minus_measured": {"volume": 1.42, "a": 0.162, "b": 0.314, "c": 0.124, "β": -0.39}, "volume_above_measured_percent": 4.9, "vCPU_hours": 0.95, "longest_run": "Our DFT code, r²SCAN single point with band energies (34 atoms, 12 k-points, bands at 49 k-points): 56 s on 16 vCPUs (AMD EPYC)"}, {"method": "r²SCAN", "program": "VASP 6.6.1", "values": {"volume": 30.53, "a": 15.257, "b": 13.575, "c": 10.154, "β": 99.24}, "minus_measured": {"volume": 1.41, "a": 0.146, "b": 0.333, "c": 0.113, "β": -0.53}, "volume_above_measured_percent": 4.8}, {"method": "r²SCAN", "program": "ABINIT 10.8.3", "values": {"volume": 30.6, "a": 15.263, "b": 13.598, "c": 10.155, "β": 99.14}, "minus_measured": {"volume": 1.48, "a": 0.152, "b": 0.356, "c": 0.114, "β": -0.63}, "volume_above_measured_percent": 5.1}, {"method": "r²SCAN+D3", "program": "our DFT code", "values": {"volume": 29.06, "a": 15.106, "b": 13.227, "c": 10.042, "β": 99.98}, "minus_measured": {"volume": -0.06, "a": -0.005, "b": -0.015, "c": 0.001, "β": 0.21}, "volume_above_measured_percent": -0.2, "vCPU_hours": 1.7, "longest_run": "Our DFT code, r²SCAN+D3 single point with band energies (34 atoms, 12 k-points, bands at 56 k-points): 1.8 min on 16 vCPUs (Intel Xeon)"}, {"method": "r²SCAN+D4", "program": "our DFT code", "values": {"volume": 29.63, "a": 15.172, "b": 13.352, "c": 10.09, "β": 99.74}, "minus_measured": {"volume": 0.51, "a": 0.061, "b": 0.11, "c": 0.049, "β": -0.03}, "volume_above_measured_percent": 1.7, "vCPU_hours": 1.5, "longest_run": "Our DFT code, r²SCAN+D4 single point with band energies (34 atoms, 12 k-points, bands at 49 k-points): 76 s on 16 vCPUs (Intel Xeon)"}, {"method": "r²SCAN+rVV10", "program": "our DFT code", "values": {"volume": 29.03, "a": 15.099, "b": 13.216, "c": 10.045, "β": 99.97}, "minus_measured": {"volume": -0.09, "a": -0.012, "b": -0.026, "c": 0.004, "β": 0.2}, "volume_above_measured_percent": -0.3, "vCPU_hours": 1.2, "longest_run": "Our DFT code, r²SCAN+rVV10 single point with band energies (34 atoms, 12 k-points, bands at 56 k-points): 64 s on 16 vCPUs (AMD EPYC)"}], "hybrid functionals": [{"method": "B3LYP", "program": "our DFT code", "values": {"volume": 34.34, "a": 15.762, "b": 14.258, "c": 10.501, "β": 98.35}, "minus_measured": {"volume": 5.22, "a": 0.651, "b": 1.016, "c": 0.46, "β": -1.42}, "volume_above_measured_percent": 17.9, "vCPU_hours": 4.9, "longest_run": "Our DFT code, B3LYP relaxation (34 atoms, 9 k-points, 10 steps): 5.1 min on 32 vCPUs (Intel Xeon)"}, {"method": "HSE06", "program": "our DFT code", "values": {"volume": 31.34, "a": 15.292, "b": 13.819, "c": 10.195, "β": 98.41}, "minus_measured": {"volume": 2.22, "a": 0.181, "b": 0.577, "c": 0.154, "β": -1.36}, "volume_above_measured_percent": 7.6, "vCPU_hours": 4.7, "longest_run": "Our DFT code, HSE06 relaxation (34 atoms, 9 k-points, 10 steps): 4.5 min on 32 vCPUs (AMD EPYC)"}, {"method": "HSE06", "program": "VASP 6.6.1", "values": {"volume": 30.9, "a": 15.278, "b": 13.765, "c": 10.104, "β": 98.6}, "minus_measured": {"volume": 1.78, "a": 0.167, "b": 0.523, "c": 0.063, "β": -1.17}, "volume_above_measured_percent": 6.1}, {"method": "HSE06+D3", "program": "our DFT code", "values": {"volume": 27.21, "a": 14.802, "b": 12.898, "c": 9.84, "β": 100}, "minus_measured": {"volume": -1.91, "a": -0.309, "b": -0.344, "c": -0.201, "β": 0.23}, "volume_above_measured_percent": -6.6, "vCPU_hours": 3.3, "longest_run": "Our DFT code, HSE06+D3 relaxation (34 atoms, 9 k-points, 8 steps): 1.9 min on 32 vCPUs (AMD EPYC)"}, {"method": "HSEsol", "program": "our DFT code", "values": {"volume": 29.07, "a": 14.995, "b": 13.402, "c": 9.959, "β": 98.95}, "minus_measured": {"volume": -0.05, "a": -0.116, "b": 0.16, "c": -0.082, "β": -0.82}, "volume_above_measured_percent": -0.2, "vCPU_hours": 19, "longest_run": "Our DFT code, HSEsol relaxation (34 atoms, 9 k-points, 8 steps): 26 min on 32 vCPUs (AMD EPYC)"}, {"method": "PBE0", "program": "our DFT code", "values": {"volume": 31.27, "a": 15.29, "b": 13.795, "c": 10.194, "β": 98.5}, "minus_measured": {"volume": 2.15, "a": 0.179, "b": 0.553, "c": 0.153, "β": -1.27}, "volume_above_measured_percent": 7.4, "vCPU_hours": 4.9, "longest_run": "Our DFT code, PBE0 relaxation (34 atoms, 9 k-points, 10 steps): 3.4 min on 32 vCPUs (AMD EPYC)"}, {"method": "r²SCAN0", "program": "our DFT code", "values": {"volume": 30.37, "a": 15.213, "b": 13.554, "c": 10.151, "β": 99.29}, "minus_measured": {"volume": 1.25, "a": 0.102, "b": 0.312, "c": 0.11, "β": -0.48}, "volume_above_measured_percent": 4.3, "vCPU_hours": 3.9, "longest_run": "Our DFT code, r²SCAN0 relaxation (34 atoms, 9 k-points, 8 steps): 3.0 min on 32 vCPUs (AMD EPYC)"}, {"method": "r²SCANh", "program": "our DFT code", "values": {"volume": 30.48, "a": 15.243, "b": 13.564, "c": 10.158, "β": 99.26}, "minus_measured": {"volume": 1.36, "a": 0.132, "b": 0.322, "c": 0.117, "β": -0.51}, "volume_above_measured_percent": 4.7, "vCPU_hours": 3.9, "longest_run": "Our DFT code, r²SCANh relaxation (34 atoms, 9 k-points, 8 steps): 2.2 min on 32 vCPUs (AMD EPYC)"}]}, "without_a_value": [{"methods": ["SCAN in VASP"], "why": "Our set-up doesn't run it."}, {"methods": ["r²SCAN-L in VASP"], "why": "Our set-up doesn't run it."}, {"methods": ["OFR2 in VASP"], "why": "Our set-up doesn't run it."}]}